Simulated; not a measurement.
{"formula": "SnSe2", "space_group": "P-3m1", "property": "formation and cohesive energy", "units": {"formation energy": "eV per atom", "cohesive energy": "eV per atom"}, "notes": ["A measured enthalpy of formation is usually for about 298 K, and from the elements in their standard states. It includes zero-point motion and the heat that the compound and its elements take up from 0 K, which a calculated formation energy leaves out.", "The measured volume is a single paper's, mostly at room temperature, and other papers' can differ from it by 1 or 2%.", "The starting structure is a measured one from the Crystallography Open Database, with 3 atoms in the primitive cell.", "A method without structure_from relaxed the crystal itself. Its time sums all of its runs on this crystal, with any search of magnetic orders. A method with structure_from starts from that ground state, whose runs its time leaves out, and so does one with relaxed_again_from, which then relaxes the crystal by its own method. Runs on elements and free atoms, which many crystals share, are mostly left out too. Machines differ, so like runs' times can differ severalfold. K-points are counted before symmetry."], "caution": "Some of these results are doubtful; see the notes after them.", "measured": [{"quantity": "enthalpy of formation", "value": -0.43, "conditions": "at 298 K, taken here to be of the form with space group P-3m1", "source": "quoted by Stevanović et al., Physical Review B, 2012"}, {"quantity": "cohesive energy", "value": 3.11, "conditions": "as an enthalpy, which we made from the first enthalpy of formation above and the elements' measured enthalpies of atomisation at 298 K", "source": "for the elements, Cox et al., CODATA Key Values for Thermodynamics, 1989; Grønvold et al., The Actinide Chalcogenides, 1984, as quoted by Chandrasekharaiah and Margrave, J. Phys. Chem. Ref. Data 23, 499, 1994", "remark": "Vibrations, and the free atoms' spin–orbit coupling, usually put such a value below the cohesive energy that is calculated without them, most of all with light or with heavy elements."}], "calculated": {"learned potentials": [{"method": "MACE-MPA-0 (a learned potential that was trained on PBE), at its own relaxed structure and not DFT's", "program": "UPET 0.3.1; MACE 0.3.16; ASE 3.30", "values": {"formation energy": -0.36}, "minus_measured": {"formation energy": 0.07}, "vCPU_hours": 0.25, "longest_run": "The learned potentials MACE-MPA-0, PET-MAD, PET-OMat and PET-OMATPES, relaxation in each (12 atoms): 41 s on 4 vCPUs (AMD EPYC)", "time_is_shared_with": ["PET-MAD", "PET-OMATPES"]}, {"method": "PET-MAD (a learned potential that was trained on r²SCAN), at its own relaxed structure and not DFT's", "program": "UPET 0.3.1; MACE 0.3.16; ASE 3.30", "values": {"formation energy": -0.413}, "minus_measured": {"formation energy": 0.017}, "vCPU_hours": 0.25, "longest_run": "The learned potentials MACE-MPA-0, PET-MAD, PET-OMat and PET-OMATPES, relaxation in each (12 atoms): 41 s on 4 vCPUs (AMD EPYC)", "time_is_shared_with": ["PET-OMATPES", "MACE-MPA-0"]}, {"method": "PET-OMATPES (a learned potential that was trained on r²SCAN), at its own relaxed structure and not DFT's", "program": "UPET 0.3.1; MACE 0.3.16; ASE 3.30", "values": {"formation energy": -0.42}, "minus_measured": {"formation energy": 0.01}, "vCPU_hours": 0.25, "longest_run": "The learned potentials MACE-MPA-0, PET-MAD, PET-OMat and PET-OMATPES, relaxation in each (12 atoms): 41 s on 4 vCPUs (AMD EPYC)", "time_is_shared_with": ["PET-MAD", "MACE-MPA-0"]}], "the local density approximation": [{"method": "LDA", "program": "our DFT code", "notes": ["Its PAW files were made for PBE, and in tests two programs' LDA formation energies typically differed by 0.01 eV per atom, and by 0.02 in oxides."], "values": {"formation energy": -0.327}, "minus_measured": {"formation energy": 0.103}, "volume_above_measured_percent": -4.5, "vCPU_hours": 0.042, "longest_run": "Our DFT code, LDA relaxation (3 atoms, 700 k-points, 6 steps): 8 s on 4 vCPUs (AMD EPYC)"}], "GGAs": [{"method": "AM05", "program": "VASP 6.6.1", "caution": "Some of these results are doubtful; see the notes after them.", "values": {"formation energy": -0.366}, "minus_measured": {"formation energy": 0.064}, "volume_above_measured_percent": 86.6}, {"method": "BLYP", "program": "our DFT code", "caution": "Some of these results are doubtful; see the notes after them.", "values": {"formation energy": -0.254}, "minus_measured": {"formation energy": 0.176}, "volume_above_measured_percent": 104.4, "vCPU_hours": 0.057, "longest_run": "Our DFT code, BLYP relaxation, unconverged (3 atoms, 288 k-points, 30 steps): 28 s on 4 vCPUs (AMD EPYC)"}, {"method": "PBE", "program": "VASP 6.6.1", "values": {"formation energy": -0.34}, "minus_measured": {"formation energy": 0.09}, "volume_above_measured_percent": 18.0}, {"method": "PBE", "program": "our DFT code", "values": {"formation energy": -0.342}, "minus_measured": {"formation energy": 0.088}, "volume_above_measured_percent": 18.0, "vCPU_hours": 0.042, "longest_run": "Our DFT code, PBE relaxation (3 atoms, 288 k-points, 9 steps): 7 s on 4 vCPUs (AMD EPYC)"}, {"method": "PBEsol", "program": "our DFT code", "values": {"formation energy": -0.343}, "minus_measured": {"formation energy": 0.087}, "volume_above_measured_percent": 0.7, "vCPU_hours": 0.029, "longest_run": "Our DFT code, PBEsol relaxation (3 atoms, 288 k-points, 8 steps): 6 s on 4 vCPUs (AMD EPYC)"}, {"method": "PBEsol", "program": "VASP 6.6.1", "values": {"formation energy": -0.339}, "minus_measured": {"formation energy": 0.091}, "volume_above_measured_percent": 0.7}, {"method": "revPBE", "program": "our DFT code", "caution": "Some of these results are doubtful; see the notes after them.", "values": {"formation energy": -0.316}, "minus_measured": {"formation energy": 0.114}, "volume_above_measured_percent": 57.0, "vCPU_hours": 0.042, "longest_run": "Our DFT code, revPBE relaxation (3 atoms, 288 k-points, 16 steps): 12 s on 4 vCPUs (AMD EPYC)"}, {"method": "RPBE", "program": "our DFT code", "caution": "Some of these results are doubtful; see the notes after them.", "values": {"formation energy": -0.305}, "minus_measured": {"formation energy": 0.125}, "volume_above_measured_percent": 43.5, "vCPU_hours": 0.04, "longest_run": "Our DFT code, RPBE relaxation (3 atoms, 288 k-points, 12 steps): 9 s on 4 vCPUs (AMD EPYC)"}], "GGAs with dispersion forces": [{"method": "BEEF-vdW", "program": "VASP 6.6.1", "values": {"formation energy": -0.331}, "minus_measured": {"formation energy": 0.099}, "volume_above_measured_percent": 15.5}, {"method": "optB86b-vdW", "program": "VASP 6.6.1", "values": {"formation energy": -0.345}, "minus_measured": {"formation energy": 0.085}, "volume_above_measured_percent": 2.0}, {"method": "optB88-vdW", "program": "VASP 6.6.1", "values": {"formation energy": -0.335}, "minus_measured": {"formation energy": 0.095}, "volume_above_measured_percent": 4.2}, {"method": "PBE+D3", "program": "our DFT code", "values": {"formation energy": -0.354}, "minus_measured": {"formation energy": 0.076}, "volume_above_measured_percent": -0.6, "vCPU_hours": 0.033, "longest_run": "Our DFT code, PBE+D3 relaxation (3 atoms, 600 k-points, 4 steps): 6 s on 4 vCPUs (AMD EPYC)"}, {"method": "rev-vdW-DF2", "program": "VASP 6.6.1", "values": {"formation energy": -0.339}, "minus_measured": {"formation energy": 0.091}, "volume_above_measured_percent": 2.1}, {"method": "revPBE+D3", "program": "our DFT code", "values": {"formation energy": -0.366}, "minus_measured": {"formation energy": 0.064}, "volume_above_measured_percent": -3.8, "vCPU_hours": 0.037, "longest_run": "Our DFT code, revPBE+D3 relaxation (3 atoms, 700 k-points, 6 steps): 8 s on 4 vCPUs (AMD EPYC)"}, {"method": "rVV10", "program": "VASP 6.6.1", "values": {"formation energy": -0.3}, "minus_measured": {"formation energy": 0.13}, "volume_above_measured_percent": 5.4}, {"method": "vdW-DF-cx", "program": "VASP 6.6.1", "values": {"formation energy": -0.343}, "minus_measured": {"formation energy": 0.087}, "volume_above_measured_percent": -0.2}, {"method": "vdW-DF2", "program": "VASP 6.6.1", "values": {"formation energy": -0.246}, "minus_measured": {"formation energy": 0.184}, "volume_above_measured_percent": 15.9}, {"method": "vdW-DF3-opt2", "program": "VASP 6.6.1", "values": {"formation energy": -0.333}, "minus_measured": {"formation energy": 0.097}, "volume_above_measured_percent": 1.0}, {"method": "BEEF-vdW, with its ensemble's spread", "program": "VASP 6.6.1", "relaxed_again_from": "r²SCAN+rVV10", "uncertainty_of_the_calculation": {"formation energy": 0.09}, "values": {"formation energy": -0.331}, "minus_measured": {"formation energy": 0.099}}], "meta-GGAs": [{"method": "LAK", "program": "VASP 6.6.1", "values": {"formation energy": -0.336}, "minus_measured": {"formation energy": 0.094}, "volume_above_measured_percent": 11.4}, {"method": "MS2", "program": "VASP 6.6.1", "values": {"formation energy": -0.389}, "minus_measured": {"formation energy": 0.041}, "volume_above_measured_percent": 8.4}, {"method": "OFR2", "program": "VASP 6.6.1", "notes": ["In our tests this functional took one or more elements, which it isn't run on, to energies that seem too low by over 0.1 eV per atom. A compound could do the same."], "values": {"formation energy": -0.397}, "minus_measured": {"formation energy": 0.033}, "volume_above_measured_percent": 2.7}, {"method": "r²SCAN", "program": "our DFT code", "values": {"formation energy": -0.426, "cohesive energy": 3.2}, "minus_measured": {"formation energy": 0.004, "cohesive energy": 0.09}, "volume_above_measured_percent": 8.0, "vCPU_hours": 0.037, "longest_run": "Our DFT code, r²SCAN relaxation (3 atoms, 576 k-points, 5 steps): 7 s on 4 vCPUs (AMD EPYC)"}, {"method": "r²SCAN", "program": "VASP 6.6.1", "values": {"formation energy": -0.425, "cohesive energy": 3.19}, "minus_measured": {"formation energy": 0.005, "cohesive energy": 0.08}, "volume_above_measured_percent": 8.1}, {"method": "r²SCAN", "program": "ABINIT 10.8.3", "values": {"formation energy": -0.427}, "minus_measured": {"formation energy": 0.003}, "volume_above_measured_percent": 7.8}, {"method": "r²SCAN+D3", "program": "our DFT code", "values": {"formation energy": -0.443}, "minus_measured": {"formation energy": -0.013}, "volume_above_measured_percent": 2.2, "vCPU_hours": 0.037, "longest_run": "Our DFT code, r²SCAN+D3 single point with band energies (3 atoms, 320 k-points, bands at 192 k-points): 7 s on 4 vCPUs (AMD EPYC)"}, {"method": "r²SCAN+D4", "program": "our DFT code", "values": {"formation energy": -0.438}, "minus_measured": {"formation energy": -0.008}, "volume_above_measured_percent": 3.4, "vCPU_hours": 0.036, "longest_run": "Our DFT code, r²SCAN+D4 relaxation (3 atoms, 144 k-points, 7 steps): 6 s on 4 vCPUs (AMD EPYC)"}, {"method": "r²SCAN+rVV10", "program": "our DFT code", "values": {"formation energy": -0.444, "cohesive energy": 3.4}, "minus_measured": {"formation energy": -0.014, "cohesive energy": 0.29}, "volume_above_measured_percent": 2.3, "vCPU_hours": 0.04, "longest_run": "Our DFT code, r²SCAN+rVV10 relaxation (3 atoms, 576 k-points, 4 steps): 9 s on 4 vCPUs (Intel Xeon Platinum 8488C)"}, {"method": "SCAN", "program": "VASP 6.6.1", "values": {"formation energy": -0.347}, "minus_measured": {"formation energy": 0.083}, "volume_above_measured_percent": 6.2}, {"method": "r²SCAN+rVV10, corrected for spin–orbit coupling", "program": "our DFT code", "structure_from": "r²SCAN+rVV10", "spin_orbit_shift_from": {"formation energy": "r²SCAN+rVV10+SOC in our DFT code", "cohesive energy": "r²SCAN+rVV10+SOC in our DFT code"}, "values": {"formation energy": -0.439}, "minus_measured": {"formation energy": -0.009}, "vCPU_hours": 0.0067, "longest_run": "Our DFT code, r²SCAN+rVV10+SOC single point with band energies (3 atoms, 196 k-points, bands at 13 k-points): 6 s on 4 vCPUs (Intel Xeon 6975P-C)"}, {"method": "r²SCAN, corrected for spin–orbit coupling", "program": "our DFT code", "structure_from": "r²SCAN", "spin_orbit_shift_from": {"formation energy": "r²SCAN+SOC in our DFT code", "cohesive energy": "r²SCAN+SOC in our DFT code"}, "values": {"formation energy": -0.422}, "minus_measured": {"formation energy": 0.008}, "vCPU_hours": 0.0056, "longest_run": "Our DFT code, r²SCAN+SOC single point with band energies (3 atoms, 75 k-points, bands at 13 k-points): 5 s on 4 vCPUs (AMD EPYC)"}], "hybrid functionals": [{"method": "B3LYP", "program": "our DFT code", "caution": "Some of these results are doubtful; see the notes after them.", "values": {"formation energy": -0.296}, "minus_measured": {"formation energy": 0.134}, "volume_above_measured_percent": 86.1, "vCPU_hours": 0.43, "longest_run": "Our DFT code, B3LYP relaxation (3 atoms, 75 k-points, 23 steps): 45 s on 16 vCPUs (AMD EPYC)"}, {"method": "HSE06", "program": "our DFT code", "values": {"formation energy": -0.393}, "minus_measured": {"formation energy": 0.037}, "volume_above_measured_percent": 13.9, "vCPU_hours": 0.3, "longest_run": "Our DFT code, HSE06 relaxation (3 atoms, 75 k-points, 8 steps): 21 s on 16 vCPUs (Intel Xeon)"}, {"method": "HSE06", "program": "VASP 6.6.1", "values": {"formation energy": -0.393}, "minus_measured": {"formation energy": 0.037}, "volume_above_measured_percent": 16.2}, {"method": "HSE06+D3", "program": "our DFT code", "values": {"formation energy": -0.446}, "minus_measured": {"formation energy": -0.016}, "volume_above_measured_percent": -4.2, "vCPU_hours": 0.18, "longest_run": "Our DFT code, HSE06+D3 relaxation (3 atoms, 144 k-points, 7 steps): 18 s on 16 vCPUs (AMD EPYC)"}, {"method": "HSEsol", "program": "our DFT code", "values": {"formation energy": -0.408}, "minus_measured": {"formation energy": 0.022}, "volume_above_measured_percent": 2.6, "vCPU_hours": 0.33, "longest_run": "Our DFT code, HSEsol relaxation (3 atoms, 75 k-points, 8 steps): 40 s on 16 vCPUs (AMD EPYC)"}, {"method": "PBE0", "program": "our DFT code", "values": {"formation energy": -0.396}, "minus_measured": {"formation energy": 0.034}, "volume_above_measured_percent": 14.1, "vCPU_hours": 0.46, "longest_run": "Our DFT code, PBE0 relaxation (3 atoms, 75 k-points, 9 steps): 52 s on 16 vCPUs (Intel Xeon)"}, {"method": "r²SCAN0", "program": "our DFT code", "values": {"formation energy": -0.434}, "minus_measured": {"formation energy": -0.004}, "volume_above_measured_percent": 6.9, "vCPU_hours": 0.23, "longest_run": "Our DFT code, r²SCAN0 relaxation (3 atoms, 75 k-points, 8 steps): 17 s on 16 vCPUs (AMD EPYC)"}, {"method": "r²SCANh", "program": "our DFT code", "values": {"formation energy": -0.431}, "minus_measured": {"formation energy": -0.001}, "volume_above_measured_percent": 7.6, "vCPU_hours": 0.21, "longest_run": "Our DFT code, r²SCANh single point with band energies (3 atoms, 196 k-points, bands at 3 k-points): 13 s on 16 vCPUs (AMD EPYC)"}, {"method": "HSE06, corrected for spin–orbit coupling", "program": "our DFT code", "structure_from": "HSE06", "spin_orbit_shift_from": {"formation energy": "r²SCAN+SOC in our DFT code"}, "values": {"formation energy": -0.388}, "minus_measured": {"formation energy": 0.042}, "vCPU_hours": 0.3, "longest_run": "Our DFT code, HSE06+SOC single point with band energies (3 atoms, 75 k-points, bands at 3 k-points): 67 s on 16 vCPUs (AMD EPYC)"}], "the RPA": [{"method": "RPA", "program": "VASP 6.6.1", "structure_from": "r²SCAN+rVV10", "qualified_as": {"formation energy": "from white Sn"}, "uncertainty_of_the_calculation": {"formation energy": 0.03, "cohesive energy": 0.05}, "notes": ["The RPA's orbitals, r²SCAN's and not PBEsol's, were chosen here partly because they matched measured energies and volumes slightly better, in tests that may have included this crystal."], "values": {"formation energy": -0.45, "cohesive energy": 3.12}, "minus_measured": {"formation energy": -0.02, "cohesive energy": 0.01}}], "quantum Monte Carlo and coupled clusters": [{"method": "AFQMC", "program": "Our DFT code; VASP 6.6.1", "structure_from": "r²SCAN+rVV10", "uncertainty_of_the_calculation": {"cohesive energy": 0.06}, "notes": ["Our DFT code calculated the energy by auxiliary-field quantum Monte Carlo (AFQMC) for the structure that r²SCAN+rVV10 relaxed, in a supercell of 9 atoms at one k-point, with a basis made from PBEsol's orbitals. VASP carried it to the infinite crystal by the random-phase approximation (RPA) on Hartree–Fock orbitals."], "values": {"cohesive energy": 3.31}, "minus_measured": {"cohesive energy": 0.2}}, {"method": "diffusion Monte Carlo", "program": "QMCPACK 4.4.0; Quantum ESPRESSO 7.5", "structure_from": "r²SCAN+rVV10", "uncertainty_of_the_calculation": {"cohesive energy": 0.07}, "notes": ["In our tests, compounds of Ga, Ge, In, Sn, Pb and Bi, whose pseudopotentials have the outer d shell in the core, were bound from 0.5 eV too strongly to 1.2 too weakly for each such atom, so the cohesive energy of SnSe₂ may be off by up to 0.40 eV per atom, beyond its error.", "Spin–orbit coupling, which is left out, lowers the free atoms by about 0.18 eV per atom, by measured or calculated levels, so the cohesive energy of SnSe₂ is too high by up to about that much, here and in a functional alike."], "values": {"cohesive energy": 3.31}, "minus_measured": {"cohesive energy": 0.2}}]}, "without_a_value": [{"methods": ["revTPSS in VASP"], "why": "Our set-up doesn't run it."}, {"methods": ["r²SCAN-L in VASP"], "why": "Our set-up doesn't run it."}], "notes_on_the_results": {"notes_on_several_methods": [{"methods": ["AM05", "BLYP", "revPBE", "RPBE", "B3LYP"], "note": "Its relaxation moved far from the starting structure, so its bonding may differ from the real crystal's."}, {"methods": ["AM05", "BLYP", "revPBE", "RPBE", "B3LYP"], "note": "Its layers, chains or molecules are all but unbound in this functional, so its volume probably depends on where the relaxation stopped."}]}}